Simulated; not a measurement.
{"formula": "BiMn2O5", "space_group": "Pbam", "property": "magnetic order and moments", "units": {}, "notes": ["A real order can be non-collinear, or repeat over a longer distance than any of the few arrangements that are calculated.", "A calculated order is given here only by its sort, so an antiferromagnetic one may have another pattern than the measured one.", "The measured volume is a single paper's, mostly at room temperature, and other papers' can differ from it by 1 or 2%.", "The starting structure is a measured one from the Crystallography Open Database, with 32 atoms in the primitive cell.", "The ground states with a U are in r²SCAN+U (U = 1.7 eV on Mn) and PBE+U (U = 3.9 eV on Mn).", "Each ground state has the lowest of a few collinear magnetic orders, which needn't be the real crystal's.", "A method without structure_from relaxed the crystal itself. Its time sums all of its runs on this crystal, with any search of magnetic orders. A method with structure_from starts from that ground state, whose runs its time leaves out, and so does one with relaxed_again_from, which then relaxes the crystal by its own method. Runs on elements and free atoms, which many crystals share, are mostly left out too. Machines differ, so like runs' times can differ severalfold. K-points are counted before symmetry."], "measured": [{"quantity": "magnetic order", "value": "antiferromagnetic", "conditions": "non-collinear, doubling the 7.5 Å and 5.8 Å axes, by neutron diffraction, on a powder, at low temperature", "source": "quoted by Granado et al., arXiv:0711.4742, 2007"}], "calculated": {"the local density approximation": [{"method": "LDA, among collinear orders", "program": "our DFT code", "caution": "Some of these results are doubtful; see the notes after them.", "values": {"magnetic order": "antiferromagnetic"}, "volume_above_measured_percent": -6.3, "vCPU_hours": 12, "longest_run": "Our DFT code, LDA single point with band energies (64 atoms, 64 k-points, bands at 55 k-points, spin-polarised): 3.7 min on 16 vCPUs (Intel Xeon)", "notes_on_the_results": {"notes": ["By our own fit to the orders' energies, the couplings compete. So a non-collinear order, which this search leaves out, may be lower on the undistorted crystal, although this order's distortion can make up for that."]}}], "GGAs": [{"method": "AM05, among collinear orders", "program": "VASP 6.6.1", "values": {"magnetic order": "antiferromagnetic"}, "volume_above_measured_percent": -2.3}, {"method": "BLYP, among collinear orders", "program": "our DFT code", "values": {"magnetic order": "antiferromagnetic"}, "volume_above_measured_percent": 5.5, "vCPU_hours": 9.1, "longest_run": "Our DFT code, BLYP single point with band energies (64 atoms, 75 k-points, bands at 57 k-points, spin-polarised): 6.4 min on 16 vCPUs (Intel Xeon)"}, {"method": "PBE, among collinear orders", "program": "our DFT code", "values": {"magnetic order": "antiferromagnetic"}, "volume_above_measured_percent": 1.7, "vCPU_hours": 7.9, "longest_run": "Our DFT code, PBE single point with band energies (64 atoms, 75 k-points, bands at 52 k-points, spin-polarised): 2.1 min on 16 vCPUs (AMD EPYC)"}, {"method": "PBEsol, among collinear orders", "program": "our DFT code", "values": {"magnetic order": "antiferromagnetic"}, "volume_above_measured_percent": -2.8, "vCPU_hours": 13, "longest_run": "Our DFT code, PBEsol relaxation (64 atoms, 75 k-points, spin-polarised, 8 steps): 7.4 min on 16 vCPUs (Intel Xeon)"}, {"method": "revPBE, among collinear orders", "program": "our DFT code", "values": {"magnetic order": "antiferromagnetic"}, "volume_above_measured_percent": 4.4, "vCPU_hours": 9.9, "longest_run": "Our DFT code, revPBE single point with band energies (64 atoms, 64 k-points, bands at 17 k-points, spin-polarised): 2.2 min on 16 vCPUs (AMD EPYC)"}, {"method": "RPBE, among collinear orders", "program": "our DFT code", "values": {"magnetic order": "antiferromagnetic"}, "volume_above_measured_percent": 5.5, "vCPU_hours": 10, "longest_run": "Our DFT code, RPBE single point with band energies (64 atoms, 64 k-points, bands at 39 k-points, spin-polarised): 3.3 min on 16 vCPUs (AMD EPYC)"}], "GGAs with dispersion forces": [{"method": "BEEF-vdW, among collinear orders", "program": "VASP 6.6.1", "values": {"magnetic order": "antiferromagnetic"}, "volume_above_measured_percent": 3.9}, {"method": "optB86b-vdW, among collinear orders", "program": "VASP 6.6.1", "values": {"magnetic order": "antiferromagnetic"}, "volume_above_measured_percent": -0.8}, {"method": "optB88-vdW, among collinear orders", "program": "VASP 6.6.1", "values": {"magnetic order": "antiferromagnetic"}, "volume_above_measured_percent": 0.4}, {"method": "PBE+D3, among collinear orders", "program": "our DFT code", "values": {"magnetic order": "antiferromagnetic"}, "volume_above_measured_percent": -0.4, "vCPU_hours": 9.0, "longest_run": "Our DFT code, PBE+D3 relaxation (64 atoms, 75 k-points, spin-polarised, 7 steps): 4.2 min on 16 vCPUs (Intel Xeon)"}, {"method": "rev-vdW-DF2, among collinear orders", "program": "VASP 6.6.1", "values": {"magnetic order": "antiferromagnetic"}, "volume_above_measured_percent": -0.5}, {"method": "revPBE+D3, among collinear orders", "program": "our DFT code", "caution": "Some of these results are doubtful; see the notes after them.", "values": {"magnetic order": "antiferromagnetic"}, "volume_above_measured_percent": 0.1, "vCPU_hours": 8.0, "longest_run": "Our DFT code, revPBE+D3 single point with band energies (64 atoms, 75 k-points, bands at 52 k-points, spin-polarised): 2.7 min on 16 vCPUs (AMD EPYC)", "notes_on_the_results": {"notes": ["D3's coefficients change steeply with this crystal's size, which may have given it a false cell, energy, modulus or magnetic order."]}}, {"method": "rVV10, among collinear orders", "program": "VASP 6.6.1", "values": {"magnetic order": "antiferromagnetic"}, "volume_above_measured_percent": 2.4}, {"method": "vdW-DF-cx, among collinear orders", "program": "VASP 6.6.1", "values": {"magnetic order": "antiferromagnetic"}, "volume_above_measured_percent": -1.9}, {"method": "vdW-DF2, among collinear orders", "program": "VASP 6.6.1", "values": {"magnetic order": "antiferromagnetic"}, "volume_above_measured_percent": 7.4}, {"method": "vdW-DF3-opt2, among collinear orders", "program": "VASP 6.6.1", "values": {"magnetic order": "antiferromagnetic"}, "volume_above_measured_percent": -1.0}], "meta-GGAs": [{"method": "LAK, among collinear orders", "program": "VASP 6.6.1", "values": {"magnetic order": "antiferromagnetic"}, "volume_above_measured_percent": 4.0}, {"method": "MS2, among collinear orders", "program": "VASP 6.6.1", "values": {"magnetic order": "antiferromagnetic"}, "volume_above_measured_percent": -1.2}, {"method": "revTPSS, among collinear orders", "program": "VASP 6.6.1", "values": {"magnetic order": "antiferromagnetic"}, "volume_above_measured_percent": -0.7}, {"method": "r²SCAN+D3, among collinear orders", "program": "our DFT code", "values": {"magnetic order": "antiferromagnetic"}, "volume_above_measured_percent": -1.3, "vCPU_hours": 11, "longest_run": "Our DFT code, r²SCAN+D3 single point with band energies (64 atoms, 64 k-points, bands at 28 k-points, spin-polarised): 3.7 min on 16 vCPUs (Intel Xeon)"}, {"method": "r²SCAN+D4, among collinear orders", "program": "our DFT code", "values": {"magnetic order": "antiferromagnetic"}, "volume_above_measured_percent": -1.3, "vCPU_hours": 13, "longest_run": "Our DFT code, r²SCAN+D4 single point with band energies (64 atoms, 64 k-points, bands at 59 k-points, spin-polarised): 13 min on 16 vCPUs (Intel Xeon)"}, {"method": "r²SCAN+rVV10, among collinear orders", "program": "our DFT code", "values": {"magnetic order": "antiferromagnetic"}, "volume_above_measured_percent": -1.6, "vCPU_hours": 13, "longest_run": "Our DFT code, r²SCAN+rVV10 single point with band energies (64 atoms, 75 k-points, bands at 41 k-points, spin-polarised): 9.9 min on 16 vCPUs (Intel Xeon)"}, {"method": "r²SCAN, among collinear orders", "program": "our DFT code", "values": {"magnetic order": "antiferromagnetic"}, "volume_above_measured_percent": -0.4, "vCPU_hours": 8.0, "H100_GPU_hours": 0.0049, "longest_run": "Our DFT code, r²SCAN single point (64 atoms, 64 k-points, spin-polarised): 9.4 min on 4 vCPUs (Intel Xeon Platinum 8375C)"}, {"method": "r²SCAN, among collinear orders", "program": "VASP 6.6.1", "values": {"magnetic order": "antiferromagnetic"}, "volume_above_measured_percent": -0.3}, {"method": "SCAN, among collinear orders", "program": "VASP 6.6.1", "values": {"magnetic order": "antiferromagnetic"}, "volume_above_measured_percent": -1.0}], "functionals with a Hubbard U": [{"method": "PBE+U, among collinear orders", "program": "our DFT code", "values": {"magnetic order": "ferromagnetic"}, "volume_above_measured_percent": 5.1, "vCPU_hours": 4.4, "longest_run": "Our DFT code, PBE+U single point with band energies (32 atoms, 128 k-points, bands at 94 k-points, spin-polarised): 84 s on 16 vCPUs (AMD EPYC)"}, {"method": "r²SCAN+U, among collinear orders", "program": "our DFT code", "values": {"magnetic order": "antiferromagnetic"}, "volume_above_measured_percent": 0.9, "vCPU_hours": 13, "longest_run": "Our DFT code, r²SCAN+U single point with band energies (64 atoms, 60 k-points, bands at 81 k-points, spin-polarised): 8.2 min on 16 vCPUs (Intel Xeon)"}], "hybrid functionals": [{"method": "B3LYP, among a few collinear orders from r²SCAN's search", "program": "our DFT code", "values": {"magnetic order": "antiferromagnetic"}, "volume_above_measured_percent": 3.2, "vCPU_hours": 22, "H100_GPU_hours": 0.0026, "longest_run": "Our DFT code, r²SCAN single point (64 atoms, 64 k-points, spin-polarised): 9.4 min on 4 vCPUs (Intel Xeon Platinum 8375C)"}, {"method": "HSE06+D3, among a few collinear orders from r²SCAN's search", "program": "our DFT code", "values": {"magnetic order": "antiferromagnetic"}, "volume_above_measured_percent": -2.3, "vCPU_hours": 24, "longest_run": "Our DFT code, HSE06+D3 single point (64 atoms, 6 k-points, spin-polarised): 10 min on 32 vCPUs (Intel Xeon)"}, {"method": "HSE06, among a few collinear orders from r²SCAN's search", "program": "our DFT code", "values": {"magnetic order": "antiferromagnetic"}, "volume_above_measured_percent": 0.0, "vCPU_hours": 23, "H100_GPU_hours": 0.0026, "longest_run": "Our DFT code, r²SCAN single point (64 atoms, 64 k-points, spin-polarised): 9.4 min on 4 vCPUs (Intel Xeon Platinum 8375C)"}, {"method": "HSEsol, among a few collinear orders from r²SCAN's search", "program": "our DFT code", "values": {"magnetic order": "antiferromagnetic"}, "volume_above_measured_percent": -3.0, "vCPU_hours": 47, "H100_GPU_hours": 0.0026, "longest_run": "Our DFT code, HSEsol relaxation (64 atoms, 6 k-points, spin-polarised, 7 steps): 28 min on 32 vCPUs (AMD EPYC)"}, {"method": "PBE0, among a few collinear orders from r²SCAN's search", "program": "our DFT code", "values": {"magnetic order": "antiferromagnetic"}, "volume_above_measured_percent": -0.1, "vCPU_hours": 22, "H100_GPU_hours": 0.0026, "longest_run": "Our DFT code, r²SCAN single point (64 atoms, 64 k-points, spin-polarised): 9.4 min on 4 vCPUs (Intel Xeon Platinum 8375C)"}, {"method": "r²SCAN0, among a few collinear orders from r²SCAN's search", "program": "our DFT code", "values": {"magnetic order": "antiferromagnetic"}, "volume_above_measured_percent": -1.3, "vCPU_hours": 21, "H100_GPU_hours": 0.0026, "longest_run": "Our DFT code, r²SCAN single point (64 atoms, 64 k-points, spin-polarised): 9.4 min on 4 vCPUs (Intel Xeon Platinum 8375C)"}, {"method": "r²SCANh, among a few collinear orders from r²SCAN's search", "program": "our DFT code", "values": {"magnetic order": "antiferromagnetic"}, "volume_above_measured_percent": -0.7, "vCPU_hours": 25, "H100_GPU_hours": 0.0026, "longest_run": "Our DFT code, r²SCANh single point (64 atoms, 6 k-points, spin-polarised): 15 min on 32 vCPUs (Intel Xeon)"}]}, "without_a_value": [{"methods": ["OFR2 in VASP"], "why": "Our set-up doesn't run it."}]}